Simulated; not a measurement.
{"formula": "Ag", "space_group": "Fm-3m", "property": "thermal expansion", "units": {"linear thermal expansion": "10⁻⁶/K"}, "notes": ["The starting structure is a measured one from the Crystallography Open Database, with 1 atom in the primitive cell.", "A method without structure_from relaxed the crystal itself. Its time sums all of its runs on this crystal, with any search of magnetic orders. A method with structure_from starts from that ground state, whose runs its time leaves out, and so does one with relaxed_again_from, which then relaxes the crystal by its own method. Runs on elements and free atoms, which many crystals share, are mostly left out too. Machines differ, so like runs' times can differ severalfold. K-points are counted before symmetry."], "notes_on_several_methods": [{"methods": "all", "note": "This first-order formula was chosen here over the full quasi-harmonic one because it matched measured expansions better, and this crystal may have been among those compared."}], "measured": [{"quantity": "linear thermal expansion", "value": 19.2, "conditions": "at 293 K, from a compilation of the literature", "source": "assessed by Corruccini and Gniewek, NBS Monograph 29, 1961"}, {"quantity": "Grüneisen parameter", "value": 2.34, "conditions": "at about 298 K, from expansion, elasticity and heat capacity", "source": "assessed by Hofmeister, Materials, 2021"}], "calculated": {"learned potentials": [{"method": "PET-MAD, quasi-harmonic to first order, on a structure that the potential relaxed and DFT didn't, at 300 K", "program": "the learned potential PET-MAD", "relaxed_again_from": "r²SCAN", "calculation": "quasi-harmonic phonons in a learned potential", "values": {"linear thermal expansion": 16.3, "Grüneisen parameter": 1.73}, "minus_measured": {"linear thermal expansion": -2.9, "Grüneisen parameter": -0.61}, "vCPU_hours": 0.05, "longest_run": "The learned potential PET-MAD, relaxation, and quasi-harmonic phonons in supercells (1-atom unit cell): 32 s on 4 vCPUs (AMD EPYC)"}, {"method": "PET-OMAD, quasi-harmonic to first order, on a structure that the potential relaxed and DFT didn't, at 300 K", "program": "the learned potential PET-OMAD", "relaxed_again_from": "r²SCAN", "calculation": "quasi-harmonic phonons in a learned potential", "values": {"linear thermal expansion": 15.8, "Grüneisen parameter": 2.24}, "minus_measured": {"linear thermal expansion": -3.4, "Grüneisen parameter": -0.1}, "vCPU_hours": 0.039, "longest_run": "The learned potential PET-OMAD, relaxation, and quasi-harmonic phonons in supercells (1-atom unit cell): 25 s on 4 vCPUs (AMD EPYC)"}, {"method": "PET-OMat, quasi-harmonic to first order, on a structure that the potential relaxed and DFT didn't, at 300 K", "program": "the learned potential PET-OMat", "relaxed_again_from": "r²SCAN", "calculation": "quasi-harmonic phonons in a learned potential", "values": {"linear thermal expansion": 24.4, "Grüneisen parameter": 2.69}, "minus_measured": {"linear thermal expansion": 5.2, "Grüneisen parameter": 0.35}, "vCPU_hours": 0.038, "longest_run": "The learned potential PET-OMat, relaxation, and quasi-harmonic phonons in supercells (1-atom unit cell): 24 s on 4 vCPUs (AMD EPYC)"}], "GGAs": [{"method": "PBEsol, quasi-harmonic to first order, at 300 K, on the crystal relaxed again in that", "program": "The DFT code; the learned potential PET-OMAD; the learned potential PET-MAD; the learned potential PET-OMat", "relaxed_again_from": "r²SCAN", "calculation": "quasi-harmonic phonons", "notes": ["Learned potentials only chose its wavevectors and screened its stability."], "values": {"linear thermal expansion": 17.2, "Grüneisen parameter": 2.48}, "minus_measured": {"linear thermal expansion": -2.0, "Grüneisen parameter": 0.14}, "vCPU_hours": 0.47, "longest_run": "PBEsol single point (6 atoms, 288 k-points): 38 s on 4 vCPUs (AMD EPYC)"}], "meta-GGAs": [{"method": "r²SCAN, quasi-harmonic to first order, at 300 K", "program": "The DFT code; the learned potential PET-OMAD; the learned potential PET-MAD; the learned potential PET-OMat", "structure_from": "r²SCAN", "calculation": "quasi-harmonic phonons", "notes": ["Learned potentials only chose its wavevectors and screened its stability."], "values": {"linear thermal expansion": 20.3, "Grüneisen parameter": 2.59}, "minus_measured": {"linear thermal expansion": 1.1, "Grüneisen parameter": 0.25}, "vCPU_hours": 0.58, "longest_run": "r²SCAN single point (6 atoms, 280 k-points): 51 s on 4 vCPUs (AMD EPYC)"}]}}